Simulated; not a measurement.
{"formula": "GdMnO3", "space_group": "Pnma", "property": "stiffness", "units": {"bulk modulus": "GPa"}, "notes": ["Crystals usually soften as they warm, so a modulus that is measured at room temperature tends to lie below the true one at 0 K.", "The starting structure is a measured one from the Crystallography Open Database, with 20 atoms in the primitive cell.", "Each ground state has the lowest of a few collinear magnetic orders, which needn't be the real crystal's.", "A method without structure_from relaxed the crystal itself. Its time sums all of its runs on this crystal, with any search of magnetic orders. A method with structure_from starts from that ground state, whose runs its time leaves out, and so does one with relaxed_again_from, which then relaxes the crystal by its own method. Runs on elements and free atoms, which many crystals share, are mostly left out too. Machines differ, so like runs' times can differ severalfold. K-points are counted before symmetry."], "measured": [{"quantity": "bulk modulus", "value": 175, "conditions": "at room temperature, by x-ray diffraction under pressure, on a powder", "source": "Agostinho Moreira et al., arXiv:1111.4855, 2011"}, {"quantity": "slope of the bulk modulus with pressure", "value": 3.01, "conditions": "at room temperature, by x-ray diffraction under pressure, on a powder", "source": "Agostinho Moreira et al., arXiv:1111.4855, 2011"}], "calculated": {"hybrid functionals": [{"method": "B3LYP, Hill's mean", "program": "dft", "structure_from": "B3LYP", "calculation": "small strains in a hybrid", "magnetic_order_of_its_ground_state": "ferrimagnetic", "notes": ["The DFT code strained the relaxed crystal in B3LYP. Its stresses aren't corrected for its coarse k-mesh, since we make no such correction for a magnetic insulator."], "values": {"bulk modulus": 146}, "minus_measured": {"bulk modulus": -29}, "vCPU_hours": 4.8, "longest_run": "B3LYP relaxation in a fixed cell for the elastic constants (20 atoms, 32 k-points, spin-polarised, 5 steps): 3.3 min on 16 vCPUs (AMD EPYC)", "time_is_shared_with": ["B3LYP, Reuss's bound, as under hydrostatic pressure"]}, {"method": "B3LYP, Reuss's bound, as under hydrostatic pressure", "program": "dft", "structure_from": "B3LYP", "calculation": "small strains in a hybrid", "magnetic_order_of_its_ground_state": "ferrimagnetic", "notes": ["The DFT code strained the relaxed crystal in B3LYP. Its stresses aren't corrected for its coarse k-mesh, since we make no such correction for a magnetic insulator."], "values": {"bulk modulus": 140}, "minus_measured": {"bulk modulus": -35}, "vCPU_hours": 4.8, "longest_run": "B3LYP relaxation in a fixed cell for the elastic constants (20 atoms, 32 k-points, spin-polarised, 5 steps): 3.3 min on 16 vCPUs (AMD EPYC)", "time_is_shared_with": ["B3LYP, Hill's mean"]}, {"method": "HSE06", "program": "dft", "structure_from": "HSE06", "calculation": "small strains in HSE06", "magnetic_order_of_its_ground_state": "ferrimagnetic", "notes": ["The DFT code strained the relaxed crystal in HSE06. Its stresses aren't corrected for its coarse k-mesh, since we make no such correction for a magnetic insulator."], "values": {"bulk modulus": 162}, "minus_measured": {"bulk modulus": -13}, "vCPU_hours": 3.8, "longest_run": "HSE06 relaxation in a fixed cell for the elastic constants (20 atoms, 32 k-points, spin-polarised, 5 steps): 3.9 min on 16 vCPUs (AMD EPYC)"}, {"method": "HSE06+D3", "program": "dft", "structure_from": "HSE06+D3", "calculation": "small strains in HSE06", "magnetic_order_of_its_ground_state": "ferrimagnetic, undecided", "notes": ["The DFT code strained the relaxed crystal in HSE06+D3. Its stresses aren't corrected for its coarse k-mesh, since we make no such correction for a magnetic insulator."], "values": {"bulk modulus": 177}, "minus_measured": {"bulk modulus": 2}, "vCPU_hours": 3.3, "longest_run": "HSE06+D3 relaxation in a fixed cell for the elastic constants (20 atoms, 32 k-points, spin-polarised, 5 steps): 2.3 min on 16 vCPUs (Intel Xeon)"}, {"method": "HSEsol", "program": "dft", "structure_from": "HSEsol", "calculation": "small strains in a hybrid", "magnetic_order_of_its_ground_state": "ferrimagnetic", "notes": ["The DFT code strained the relaxed crystal in HSEsol. Its stresses aren't corrected for its coarse k-mesh, since we make no such correction for a magnetic insulator."], "values": {"bulk modulus": 177}, "minus_measured": {"bulk modulus": 2}, "vCPU_hours": 20, "longest_run": "HSEsol relaxation in a fixed cell for the elastic constants (20 atoms, 32 k-points, spin-polarised, 6 steps): 15 min on 16 vCPUs (Intel Xeon)"}, {"method": "PBE0", "program": "dft", "structure_from": "PBE0", "calculation": "small strains in a hybrid", "magnetic_order_of_its_ground_state": "ferrimagnetic", "notes": ["The DFT code strained the relaxed crystal in PBE0. Its stresses aren't corrected for its coarse k-mesh, since we make no such correction for a magnetic insulator."], "values": {"bulk modulus": 163}, "minus_measured": {"bulk modulus": -12}, "vCPU_hours": 4.3, "longest_run": "PBE0 relaxation in a fixed cell for the elastic constants (20 atoms, 32 k-points, spin-polarised, 6 steps): 3.1 min on 16 vCPUs (Intel Xeon)"}, {"method": "r²SCAN0", "program": "dft", "structure_from": "r²SCAN0", "calculation": "small strains in a hybrid", "magnetic_order_of_its_ground_state": "ferrimagnetic", "notes": ["The DFT code strained the relaxed crystal in r²SCAN0. Its stresses aren't corrected for its coarse k-mesh, since we make no such correction for a magnetic insulator."], "values": {"bulk modulus": 177}, "minus_measured": {"bulk modulus": 2}, "vCPU_hours": 4.4, "longest_run": "r²SCAN0 relaxation in a fixed cell for the elastic constants (20 atoms, 32 k-points, spin-polarised, 5 steps): 3.8 min on 16 vCPUs (AMD EPYC)"}, {"method": "r²SCANh", "program": "dft", "structure_from": "r²SCANh", "calculation": "small strains in a hybrid", "magnetic_order_of_its_ground_state": "ferrimagnetic", "notes": ["The DFT code strained the relaxed crystal in r²SCANh. Its stresses aren't corrected for its coarse k-mesh, since we make no such correction for a magnetic insulator."], "values": {"bulk modulus": 171}, "minus_measured": {"bulk modulus": -4}, "vCPU_hours": 2.3, "longest_run": "r²SCANh relaxation in a fixed cell for the elastic constants (20 atoms, 32 k-points, spin-polarised, 5 steps): 97 s on 16 vCPUs (Intel Xeon)"}]}}